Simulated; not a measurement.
{"formula": "CoAs3", "space_group": "Im-3", "property": "cell", "units": {"volume": "Å³ per atom", "a": "Å"}, "notes": ["The measured volume is a single paper's, mostly at room temperature, and other papers' can differ from it by 1 or 2%.", "A calculated cell leaves out zero-point and thermal expansion, unless its method names them.", "The starting structure is a measured one from the Crystallography Open Database, with 16 atoms in the primitive cell.", "The ground states with a U are in PBE+U (U = 3.32 eV on Co).", "A method without structure_from relaxed the crystal itself. Its time sums all of its runs on this crystal, with any search of magnetic orders. A method with structure_from starts from that ground state, whose runs its time leaves out, and so does one with relaxed_again_from, which then relaxes the crystal by its own method. Runs on elements and free atoms, which many crystals share, are mostly left out too. Machines differ, so like runs' times can differ severalfold. K-points are counted before symmetry."], "measured": [{"quantity": "volume", "value": 17.2, "conditions": "at an unlisted temperature", "source": "Mandel and Donohue, Acta Crystallographica B 27, 2288, 1971; COD 2106188"}, {"quantity": "a", "value": 8.195, "conditions": "at an unlisted temperature", "source": "Mandel and Donohue, Acta Crystallographica B 27, 2288, 1971; COD 2106188"}], "calculated": {"the local density approximation": [{"method": "LDA", "program": "our DFT code", "values": {"volume": 16.54, "a": 8.089}, "minus_measured": {"volume": -0.66, "a": -0.106}, "volume_above_measured_percent": -3.8, "vCPU_hours": 0.24, "longest_run": "Our DFT code, LDA single point (16 atoms, 5×5×5 k-mesh, spin-polarised, light settings): 23 s on 4 vCPUs (Intel Xeon)"}], "GGAs": [{"method": "AM05", "program": "VASP 6.6.1", "values": {"volume": 16.85, "a": 8.139}, "minus_measured": {"volume": -0.35, "a": -0.056}, "volume_above_measured_percent": -2.1}, {"method": "BLYP", "program": "our DFT code", "values": {"volume": 18.83, "a": 8.446}, "minus_measured": {"volume": 1.63, "a": 0.251}, "volume_above_measured_percent": 9.5, "vCPU_hours": 0.35, "longest_run": "Our DFT code, BLYP relaxation (16 atoms, 6×6×6 k-mesh, 5 steps): 33 s on 16 vCPUs (Intel Xeon)"}, {"method": "PBE", "program": "VASP 6.6.1", "values": {"volume": 17.68, "a": 8.27}, "minus_measured": {"volume": 0.48, "a": 0.075}, "volume_above_measured_percent": 2.8}, {"method": "PBE", "program": "our DFT code", "values": {"volume": 17.64, "a": 8.264}, "minus_measured": {"volume": 0.44, "a": 0.069}, "volume_above_measured_percent": 2.5, "vCPU_hours": 0.73, "longest_run": "Our DFT code, PBE single point with band energies (16 atoms, 6×6×6 k-mesh, bands at 151 k-points): 67 s on 16 vCPUs (Intel Xeon)"}, {"method": "PBEsol", "program": "our DFT code", "values": {"volume": 16.92, "a": 8.15}, "minus_measured": {"volume": -0.28, "a": -0.045}, "volume_above_measured_percent": -1.6, "vCPU_hours": 0.24, "longest_run": "Our DFT code, PBEsol single point (16 atoms, 5×5×5 k-mesh, spin-polarised, light settings): 24 s on 4 vCPUs (Intel Xeon)"}, {"method": "PBEsol", "program": "VASP 6.6.1", "values": {"volume": 16.93, "a": 8.152}, "minus_measured": {"volume": -0.27, "a": -0.043}, "volume_above_measured_percent": -1.6}, {"method": "revPBE", "program": "our DFT code", "values": {"volume": 17.92, "a": 8.307}, "minus_measured": {"volume": 0.72, "a": 0.112}, "volume_above_measured_percent": 4.2, "vCPU_hours": 0.21, "longest_run": "Our DFT code, revPBE single point with band energies (16 atoms, 6×6×6 k-mesh, bands at 59 k-points): 21 s on 4 vCPUs (AMD EPYC)"}, {"method": "RPBE", "program": "our DFT code", "values": {"volume": 18.03, "a": 8.325}, "minus_measured": {"volume": 0.83, "a": 0.13}, "volume_above_measured_percent": 4.8, "vCPU_hours": 0.25, "longest_run": "Our DFT code, RPBE single point (16 atoms, 5×5×5 k-mesh, spin-polarised, light settings): 27 s on 4 vCPUs (AMD EPYC)"}, {"method": "PBEsol, at 300 K with vibrations, on the crystal relaxed again in that", "program": "Our DFT code; the learned potential PET-OMAD; the learned potential PET-MAD; the learned potential PET-OMat", "relaxed_again_from": "r²SCAN", "calculation": "quasi-harmonic phonons", "notes": ["Learned potentials only chose its wavevectors and screened its stability."], "values": {"volume": 17.06}, "details": {"volume": "and 16.92 without them"}, "minus_measured": {"volume": -0.14}, "vCPU_hours": 5.1, "longest_run": "Our DFT code, PBEsol single point (32 atoms, 60 k-points): 63 s on 16 vCPUs (Intel Xeon)"}], "GGAs with dispersion forces": [{"method": "BEEF-vdW", "program": "VASP 6.6.1", "values": {"volume": 17.99, "a": 8.319}, "minus_measured": {"volume": 0.79, "a": 0.124}, "volume_above_measured_percent": 4.6}, {"method": "optB86b-vdW", "program": "VASP 6.6.1", "values": {"volume": 17.33, "a": 8.216}, "minus_measured": {"volume": 0.13, "a": 0.021}, "volume_above_measured_percent": 0.8}, {"method": "optB88-vdW", "program": "VASP 6.6.1", "values": {"volume": 17.74, "a": 8.28}, "minus_measured": {"volume": 0.54, "a": 0.085}, "volume_above_measured_percent": 3.1}, {"method": "PBE+D3", "program": "our DFT code", "values": {"volume": 17.04, "a": 8.169}, "minus_measured": {"volume": -0.16, "a": -0.026}, "volume_above_measured_percent": -0.9, "vCPU_hours": 0.59, "longest_run": "Our DFT code, PBE+D3 single point with band energies (16 atoms, 6×6×6 k-mesh, bands at 57 k-points): 98 s on 4 vCPUs (Intel Xeon)"}, {"method": "rev-vdW-DF2", "program": "VASP 6.6.1", "values": {"volume": 17.44, "a": 8.232}, "minus_measured": {"volume": 0.24, "a": 0.037}, "volume_above_measured_percent": 1.4}, {"method": "revPBE+D3", "program": "our DFT code", "values": {"volume": 16.75, "a": 8.122}, "minus_measured": {"volume": -0.45, "a": -0.073}, "volume_above_measured_percent": -2.6, "vCPU_hours": 0.28, "longest_run": "Our DFT code, revPBE+D3 single point (16 atoms, 5×5×5 k-mesh, spin-polarised, light settings): 27 s on 4 vCPUs (AMD EPYC)"}, {"method": "rVV10", "program": "VASP 6.6.1", "values": {"volume": 18.31, "a": 8.367}, "minus_measured": {"volume": 1.11, "a": 0.172}, "volume_above_measured_percent": 6.4}, {"method": "vdW-DF-cx", "program": "VASP 6.6.1", "values": {"volume": 17.05, "a": 8.171}, "minus_measured": {"volume": -0.15, "a": -0.024}, "volume_above_measured_percent": -0.9}, {"method": "vdW-DF2", "program": "VASP 6.6.1", "values": {"volume": 19.76, "a": 8.582}, "minus_measured": {"volume": 2.56, "a": 0.387}, "volume_above_measured_percent": 14.9}, {"method": "vdW-DF3-opt2", "program": "VASP 6.6.1", "values": {"volume": 17.38, "a": 8.224}, "minus_measured": {"volume": 0.18, "a": 0.029}, "volume_above_measured_percent": 1.1}], "meta-GGAs": [{"method": "LAK", "program": "VASP 6.6.1", "values": {"volume": 18.13, "a": 8.34}, "minus_measured": {"volume": 0.93, "a": 0.145}, "volume_above_measured_percent": 5.4}, {"method": "MS2", "program": "VASP 6.6.1", "values": {"volume": 16.91, "a": 8.149}, "minus_measured": {"volume": -0.29, "a": -0.046}, "volume_above_measured_percent": -1.7}, {"method": "OFR2", "program": "VASP 6.6.1", "values": {"volume": 17.01, "a": 8.165}, "minus_measured": {"volume": -0.19, "a": -0.03}, "volume_above_measured_percent": -1.1}, {"method": "revTPSS", "program": "VASP 6.6.1", "values": {"volume": 17.0, "a": 8.164}, "minus_measured": {"volume": -0.2, "a": -0.031}, "volume_above_measured_percent": -1.1}, {"method": "r²SCAN", "program": "our DFT code", "values": {"volume": 17.23, "a": 8.201}, "minus_measured": {"volume": 0.03, "a": 0.006}, "volume_above_measured_percent": 0.2, "vCPU_hours": 0.11, "longest_run": "Our DFT code, r²SCAN relaxation (16 atoms, 4×4×4 k-mesh, 4 steps): 20 s on 4 vCPUs (AMD EPYC)"}, {"method": "r²SCAN", "program": "VASP 6.6.1", "values": {"volume": 17.22, "a": 8.199}, "minus_measured": {"volume": 0.02, "a": 0.004}, "volume_above_measured_percent": 0.1}, {"method": "r²SCAN", "program": "ABINIT 10.8.3", "values": {"volume": 17.26, "a": 8.205}, "minus_measured": {"volume": 0.06, "a": 0.01}, "volume_above_measured_percent": 0.4}, {"method": "r²SCAN+D3", "program": "our DFT code", "values": {"volume": 16.96, "a": 8.156}, "minus_measured": {"volume": -0.24, "a": -0.039}, "volume_above_measured_percent": -1.4, "vCPU_hours": 0.13, "longest_run": "Our DFT code, r²SCAN+D3 relaxation (16 atoms, 4×4×4 k-mesh, 5 steps): 26 s on 4 vCPUs (AMD EPYC)"}, {"method": "r²SCAN+D4", "program": "our DFT code", "values": {"volume": 17.04, "a": 8.17}, "minus_measured": {"volume": -0.16, "a": -0.025}, "volume_above_measured_percent": -0.9, "vCPU_hours": 0.13, "longest_run": "Our DFT code, r²SCAN+D4 relaxation (16 atoms, 4×4×4 k-mesh, 5 steps): 26 s on 4 vCPUs (AMD EPYC)"}, {"method": "r²SCAN+rVV10", "program": "our DFT code", "values": {"volume": 17.07, "a": 8.175}, "minus_measured": {"volume": -0.13, "a": -0.02}, "volume_above_measured_percent": -0.7, "vCPU_hours": 0.21, "longest_run": "Our DFT code, r²SCAN+rVV10 single point (16 atoms, 32 k-points, spin-polarised): 30 s on 4 vCPUs (AMD EPYC)"}, {"method": "r²SCAN-L", "program": "VASP 6.6.1", "values": {"volume": 17.59, "a": 8.256}, "minus_measured": {"volume": 0.39, "a": 0.061}, "volume_above_measured_percent": 2.3}, {"method": "r²SCAN, at 300 K with vibrations", "program": "Our DFT code; the learned potential PET-OMAD; the learned potential PET-MAD; the learned potential PET-OMat", "structure_from": "r²SCAN", "calculation": "quasi-harmonic phonons", "notes": ["Learned potentials only chose its wavevectors and screened its stability."], "values": {"volume": 17.38}, "details": {"volume": "and 17.23 without them"}, "minus_measured": {"volume": 0.18}, "vCPU_hours": 14, "longest_run": "Our DFT code, r²SCAN single point (32 atoms, 60 k-points): 2.7 min on 16 vCPUs (Intel Xeon)"}], "functionals with a Hubbard U": [{"method": "PBE+U", "program": "our DFT code", "values": {"volume": 17.65, "a": 8.266}, "minus_measured": {"volume": 0.45, "a": 0.071}, "volume_above_measured_percent": 2.6, "vCPU_hours": 0.41, "longest_run": "Our DFT code, PBE+U single point (16 atoms, 5×5×5 k-mesh, spin-polarised, light settings): 38 s on 4 vCPUs (AMD EPYC)"}], "hybrid functionals": [{"method": "B3LYP", "program": "our DFT code", "values": {"volume": 18.04, "a": 8.326}, "minus_measured": {"volume": 0.84, "a": 0.131}, "volume_above_measured_percent": 4.9, "vCPU_hours": 4.7, "longest_run": "Our DFT code, B3LYP single point with band energies (16 atoms, 4×4×4 k-mesh, bands at 2 k-points): 3.7 min on 16 vCPUs (AMD EPYC)"}, {"method": "HSE06", "program": "our DFT code", "values": {"volume": 17.03, "a": 8.169}, "minus_measured": {"volume": -0.17, "a": -0.026}, "volume_above_measured_percent": -1.0, "vCPU_hours": 1.9, "longest_run": "Our DFT code, HSE06 single point (16 atoms, 3×3×3 k-mesh, spin-polarised): 79 s on 16 vCPUs (Intel Xeon)"}, {"method": "HSE06+D3", "program": "our DFT code", "values": {"volume": 16.34, "a": 8.057}, "minus_measured": {"volume": -0.86, "a": -0.138}, "volume_above_measured_percent": -5.0, "vCPU_hours": 2.3, "longest_run": "Our DFT code, HSE06+D3 relaxation (16 atoms, 3×3×3 k-mesh, 5 steps): 1.9 min on 16 vCPUs (AMD EPYC)"}, {"method": "HSEsol", "program": "our DFT code", "values": {"volume": 16.58, "a": 8.095}, "minus_measured": {"volume": -0.62, "a": -0.1}, "volume_above_measured_percent": -3.6, "vCPU_hours": 2.1, "longest_run": "Our DFT code, HSEsol relaxation (16 atoms, 3×3×3 k-mesh, 5 steps): 2.6 min on 16 vCPUs (Intel Xeon)"}, {"method": "PBE0", "program": "our DFT code", "values": {"volume": 17.02, "a": 8.166}, "minus_measured": {"volume": -0.18, "a": -0.029}, "volume_above_measured_percent": -1.0, "vCPU_hours": 1.9, "longest_run": "Our DFT code, PBE0 relaxation (16 atoms, 3×3×3 k-mesh, 4 steps): 90 s on 16 vCPUs (AMD EPYC)"}, {"method": "r²SCAN0", "program": "our DFT code", "values": {"volume": 16.89, "a": 8.146}, "minus_measured": {"volume": -0.31, "a": -0.049}, "volume_above_measured_percent": -1.8, "vCPU_hours": 1.8, "longest_run": "Our DFT code, r²SCAN0 relaxation (16 atoms, 3×3×3 k-mesh, 5 steps): 99 s on 16 vCPUs (AMD EPYC)"}, {"method": "r²SCANh", "program": "our DFT code", "values": {"volume": 17.06, "a": 8.172}, "minus_measured": {"volume": -0.14, "a": -0.023}, "volume_above_measured_percent": -0.8, "vCPU_hours": 2.5, "longest_run": "Our DFT code, r²SCANh single point with band energies (16 atoms, 4×4×4 k-mesh, bands at 2 k-points): 2.0 min on 16 vCPUs (Intel Xeon)"}]}, "without_a_value": [{"methods": ["SCAN in VASP"], "why": "Our set-up doesn't run it."}, {"methods": ["AFQMC on the volume, on r²SCAN in our DFT code"], "why": "Our set-up doesn't run it: The RPA that corrects AFQMC could outlast the 20 hours that a run is given here. That limit goes by the cell's volume and electrons, the number of its symmetry operations, and an estimate of its k-mesh, which changes in steps, so that a slightly larger cell can be within it. It is reached sooner with the d shell of Co."}]}